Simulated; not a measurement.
{"formula": "Mg", "space_group": "P6_3/mmc", "property": "Sommerfeld coefficient", "units": {"Sommerfeld coefficient": "mJ/(mol K²)"}, "notes": ["A measured coefficient includes the enhancement of the electrons' mass by phonons and by spin fluctuations.", "The measured volume is a single paper's, mostly at room temperature, and other papers' can differ from it by 1 or 2%.", "A value from a ground state's bands leaves out spin–orbit coupling.", "The starting structure is a measured one from the Crystallography Open Database, with 2 atoms in the primitive cell.", "A method without structure_from relaxed the crystal itself. Its time sums all of its runs on this crystal, with any search of magnetic orders. A method with structure_from starts from that ground state, whose runs its time leaves out, and so does one with relaxed_again_from, which then relaxes the crystal by its own method. Runs on elements and free atoms, which many crystals share, are mostly left out too. Machines differ, so like runs' times can differ severalfold. K-points are counted before symmetry."], "measured": [{"quantity": "Sommerfeld coefficient", "value": 1.3, "conditions": "from the heat capacity", "source": "quoted by Wikipedia"}], "calculated": {"the local density approximation": [{"method": "LDA's bands alone, averaged over about 0.1 eV", "program": "our DFT code", "values": {"Sommerfeld coefficient": 0.966}, "minus_measured": {"Sommerfeld coefficient": -0.334}, "volume_above_measured_percent": -7.0, "vCPU_hours": 0.016, "longest_run": "Our DFT code, LDA relaxation (2 atoms, 5,733 k-points, 5 steps): 7 s on 4 vCPUs (AMD EPYC)"}], "GGAs": [{"method": "AM05's bands alone, averaged over about 0.1 eV", "program": "VASP 6.6.1", "values": {"Sommerfeld coefficient": 0.917}, "minus_measured": {"Sommerfeld coefficient": -0.383}, "volume_above_measured_percent": -2.7}, {"method": "BLYP's bands alone, averaged over about 0.1 eV", "program": "our DFT code", "values": {"Sommerfeld coefficient": 1.02}, "minus_measured": {"Sommerfeld coefficient": -0.28}, "volume_above_measured_percent": 0.9, "vCPU_hours": 0.016, "longest_run": "Our DFT code, BLYP relaxation (2 atoms, 5,733 k-points, 4 steps): 7 s on 4 vCPUs (AMD EPYC)"}, {"method": "PBE's bands alone, averaged over about 0.1 eV", "program": "our DFT code", "values": {"Sommerfeld coefficient": 1.0}, "minus_measured": {"Sommerfeld coefficient": -0.3}, "volume_above_measured_percent": -1.2, "vCPU_hours": 0.014, "longest_run": "Our DFT code, PBE relaxation (2 atoms, 5,733 k-points, 5 steps): 7 s on 4 vCPUs (AMD EPYC)"}, {"method": "PBEsol's bands alone, averaged over about 0.1 eV", "program": "our DFT code", "values": {"Sommerfeld coefficient": 0.984}, "minus_measured": {"Sommerfeld coefficient": -0.316}, "volume_above_measured_percent": -3.1, "vCPU_hours": 0.014, "longest_run": "Our DFT code, PBEsol relaxation (2 atoms, 5,733 k-points, 5 steps): 7 s on 4 vCPUs (AMD EPYC)"}, {"method": "revPBE's bands alone, averaged over about 0.1 eV", "program": "our DFT code", "values": {"Sommerfeld coefficient": 1.01}, "minus_measured": {"Sommerfeld coefficient": -0.29}, "volume_above_measured_percent": 1.4, "vCPU_hours": 0.014, "longest_run": "Our DFT code, revPBE relaxation (2 atoms, 5,733 k-points, 5 steps): 7 s on 4 vCPUs (AMD EPYC)"}, {"method": "RPBE's bands alone, averaged over about 0.1 eV", "program": "our DFT code", "values": {"Sommerfeld coefficient": 1.01}, "minus_measured": {"Sommerfeld coefficient": -0.29}, "volume_above_measured_percent": 2.0, "vCPU_hours": 0.013, "longest_run": "Our DFT code, RPBE relaxation (2 atoms, 5,733 k-points, 4 steps): 6 s on 4 vCPUs (AMD EPYC)"}], "GGAs with dispersion forces": [{"method": "BEEF-vdW's bands alone, averaged over about 0.1 eV", "program": "VASP 6.6.1", "values": {"Sommerfeld coefficient": 0.92}, "minus_measured": {"Sommerfeld coefficient": -0.38}, "volume_above_measured_percent": -1.0}, {"method": "optB86b-vdW's bands alone, averaged over about 0.1 eV", "program": "VASP 6.6.1", "values": {"Sommerfeld coefficient": 0.919}, "minus_measured": {"Sommerfeld coefficient": -0.381}, "volume_above_measured_percent": -2.1}, {"method": "optB88-vdW's bands alone, averaged over about 0.1 eV", "program": "VASP 6.6.1", "values": {"Sommerfeld coefficient": 0.925}, "minus_measured": {"Sommerfeld coefficient": -0.375}, "volume_above_measured_percent": -2.0}, {"method": "PBE+D3's bands alone, averaged over about 0.1 eV", "program": "our DFT code", "values": {"Sommerfeld coefficient": 0.948}, "minus_measured": {"Sommerfeld coefficient": -0.352}, "volume_above_measured_percent": -6.5, "vCPU_hours": 0.016, "longest_run": "Our DFT code, PBE+D3 relaxation (2 atoms, 5,733 k-points, 5 steps): 6 s on 4 vCPUs (AMD EPYC)"}, {"method": "rev-vdW-DF2's bands alone, averaged over about 0.1 eV", "program": "VASP 6.6.1", "values": {"Sommerfeld coefficient": 0.925}, "minus_measured": {"Sommerfeld coefficient": -0.375}, "volume_above_measured_percent": -1.9}, {"method": "revPBE+D3's bands alone, averaged over about 0.1 eV", "program": "our DFT code", "values": {"Sommerfeld coefficient": 0.91}, "minus_measured": {"Sommerfeld coefficient": -0.39}, "volume_above_measured_percent": -8.6, "vCPU_hours": 0.016, "longest_run": "Our DFT code, revPBE+D3 relaxation (2 atoms, 2,560 k-points, 5 steps): 5 s on 4 vCPUs (AMD EPYC)"}, {"method": "rVV10's bands alone, averaged over about 0.1 eV", "program": "VASP 6.6.1", "values": {"Sommerfeld coefficient": 0.924}, "minus_measured": {"Sommerfeld coefficient": -0.376}, "volume_above_measured_percent": -3.0}, {"method": "vdW-DF-cx's bands alone, averaged over about 0.1 eV", "program": "VASP 6.6.1", "values": {"Sommerfeld coefficient": 0.92}, "minus_measured": {"Sommerfeld coefficient": -0.38}, "volume_above_measured_percent": -1.1}, {"method": "vdW-DF2's bands alone, averaged over about 0.1 eV", "program": "VASP 6.6.1", "values": {"Sommerfeld coefficient": 0.952}, "minus_measured": {"Sommerfeld coefficient": -0.348}, "volume_above_measured_percent": -0.4}, {"method": "vdW-DF3-opt2's bands alone, averaged over about 0.1 eV", "program": "VASP 6.6.1", "values": {"Sommerfeld coefficient": 0.923}, "minus_measured": {"Sommerfeld coefficient": -0.377}, "volume_above_measured_percent": -2.4}], "meta-GGAs": [{"method": "LAK's bands alone, averaged over about 0.1 eV", "program": "VASP 6.6.1", "values": {"Sommerfeld coefficient": 0.781}, "minus_measured": {"Sommerfeld coefficient": -0.519}, "volume_above_measured_percent": -3.9}, {"method": "MS2's bands alone, averaged over about 0.1 eV", "program": "VASP 6.6.1", "values": {"Sommerfeld coefficient": 0.823}, "minus_measured": {"Sommerfeld coefficient": -0.477}, "volume_above_measured_percent": -3.2}, {"method": "OFR2's bands alone, averaged over about 0.1 eV", "program": "VASP 6.6.1", "values": {"Sommerfeld coefficient": 0.879}, "minus_measured": {"Sommerfeld coefficient": -0.421}, "volume_above_measured_percent": -5.3}, {"method": "revTPSS's bands alone, averaged over about 0.1 eV", "program": "VASP 6.6.1", "values": {"Sommerfeld coefficient": 0.908}, "minus_measured": {"Sommerfeld coefficient": -0.392}, "volume_above_measured_percent": -2.5}, {"method": "r²SCAN's bands alone, averaged over about 0.1 eV", "program": "our DFT code", "values": {"Sommerfeld coefficient": 0.861}, "minus_measured": {"Sommerfeld coefficient": -0.439}, "volume_above_measured_percent": -2.8, "vCPU_hours": 0.031, "longest_run": "Our DFT code, r²SCAN relaxation (2 atoms, 5,733 k-points, 4 steps): 13 s on 4 vCPUs (Intel Xeon)"}, {"method": "r²SCAN's bands alone, averaged over about 0.1 eV", "program": "VASP 6.6.1", "values": {"Sommerfeld coefficient": 0.824}, "minus_measured": {"Sommerfeld coefficient": -0.476}, "volume_above_measured_percent": -3.4}, {"method": "r²SCAN+D3's bands alone, averaged over about 0.1 eV", "program": "our DFT code", "values": {"Sommerfeld coefficient": 0.838}, "minus_measured": {"Sommerfeld coefficient": -0.462}, "volume_above_measured_percent": -5.3, "vCPU_hours": 0.027, "longest_run": "Our DFT code, r²SCAN+D3 relaxation (2 atoms, 5,733 k-points, 4 steps): 9 s on 4 vCPUs (AMD EPYC)"}, {"method": "r²SCAN+D4's bands alone, averaged over about 0.1 eV", "program": "our DFT code", "values": {"Sommerfeld coefficient": 0.857}, "minus_measured": {"Sommerfeld coefficient": -0.443}, "volume_above_measured_percent": -3.3, "vCPU_hours": 0.027, "longest_run": "Our DFT code, r²SCAN+D4 relaxation (2 atoms, 5,733 k-points, 4 steps): 10 s on 4 vCPUs (AMD EPYC)"}, {"method": "r²SCAN+rVV10's bands alone, averaged over about 0.1 eV", "program": "our DFT code", "values": {"Sommerfeld coefficient": 0.858}, "minus_measured": {"Sommerfeld coefficient": -0.442}, "volume_above_measured_percent": -3.3, "vCPU_hours": 0.094, "longest_run": "Our DFT code, r²SCAN+rVV10 relaxation (2 atoms, 5,733 k-points, 4 steps): 17 s on 16 vCPUs (AMD EPYC)"}, {"method": "r²SCAN-L's bands alone, averaged over about 0.1 eV", "program": "VASP 6.6.1", "values": {"Sommerfeld coefficient": 0.863}, "minus_measured": {"Sommerfeld coefficient": -0.437}, "volume_above_measured_percent": -6.0}, {"method": "SCAN's bands alone, averaged over about 0.1 eV", "program": "VASP 6.6.1", "values": {"Sommerfeld coefficient": 0.839}, "minus_measured": {"Sommerfeld coefficient": -0.461}, "volume_above_measured_percent": -3.1}]}}